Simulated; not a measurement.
{"formula": "ZrZn2", "space_group": "Fd-3m", "property": "Sommerfeld coefficient", "units": {"Sommerfeld coefficient": "mJ/(mol K²)"}, "notes": ["A measured coefficient includes the enhancement of the electrons' mass by phonons and by spin fluctuations.", "The measured volume is a single paper's, mostly at room temperature, and other papers' can differ from it by 1 or 2%.", "A value from a ground state's bands leaves out spin–orbit coupling.", "The starting structure is a measured one from the Crystallography Open Database, with 6 atoms in the primitive cell.", "Each ground state has the lowest of a few collinear magnetic orders, which needn't be the real crystal's.", "A method without structure_from relaxed the crystal itself. Its time sums all of its runs on this crystal, with any search of magnetic orders. A method with structure_from starts from that ground state, whose runs its time leaves out, and so does one with relaxed_again_from, which then relaxes the crystal by its own method. Runs on elements and free atoms, which many crystals share, are mostly left out too. Machines differ, so like runs' times can differ severalfold. K-points are counted before symmetry."], "measured": [{"quantity": "Sommerfeld coefficient", "value": 45, "conditions": "at a low temperature, from the heat capacity, on a single crystal", "source": "Yelland et al., arXiv:cond-mat/0510384, 2005"}], "calculated": {"the local density approximation": [{"method": "LDA's bands alone, averaged over about 0.1 eV", "program": "our DFT code", "qualified_as": {"Sommerfeld coefficient": "in its own ferromagnetic order"}, "values": {"Sommerfeld coefficient": 8.98}, "minus_measured": {"Sommerfeld coefficient": -36.02}, "volume_above_measured_percent": -8.0, "magnetic_order": "ferromagnetic, undecided", "vCPU_hours": 0.19, "longest_run": "Our DFT code, LDA single point (24 atoms, 108 k-points, spin-polarised, light settings): 19 s on 16 vCPUs (Intel Xeon)"}], "GGAs": [{"method": "BLYP's bands alone, averaged over about 0.1 eV", "program": "our DFT code", "qualified_as": {"Sommerfeld coefficient": "in its own ferromagnetic order"}, "values": {"Sommerfeld coefficient": 5.22}, "minus_measured": {"Sommerfeld coefficient": -39.78}, "volume_above_measured_percent": 5.0, "magnetic_order": "ferromagnetic", "vCPU_hours": 0.23, "longest_run": "Our DFT code, BLYP single point (12 atoms, 512 k-points, spin-polarised): 13 s on 16 vCPUs (Intel Xeon)"}, {"method": "PBE's bands alone, averaged over about 0.1 eV", "program": "our DFT code", "qualified_as": {"Sommerfeld coefficient": "in its own ferromagnetic order"}, "values": {"Sommerfeld coefficient": 4.38}, "minus_measured": {"Sommerfeld coefficient": -40.62}, "volume_above_measured_percent": 0.0, "magnetic_order": "ferromagnetic", "vCPU_hours": 0.28, "longest_run": "Our DFT code, PBE single point (24 atoms, 108 k-points, spin-polarised, light settings): 26 s on 16 vCPUs (AMD EPYC)"}, {"method": "PBEsol's bands alone, averaged over about 0.1 eV", "program": "our DFT code", "qualified_as": {"Sommerfeld coefficient": "in its own ferromagnetic order"}, "values": {"Sommerfeld coefficient": 4.75}, "minus_measured": {"Sommerfeld coefficient": -40.25}, "volume_above_measured_percent": -4.5, "magnetic_order": "ferromagnetic", "vCPU_hours": 0.54, "longest_run": "Our DFT code, PBEsol relaxation (24 atoms, 256 k-points, spin-polarised, 4 steps): 62 s on 16 vCPUs (Intel Xeon)"}, {"method": "revPBE's bands alone, averaged over about 0.1 eV", "program": "our DFT code", "qualified_as": {"Sommerfeld coefficient": "in its own ferromagnetic order"}, "values": {"Sommerfeld coefficient": 4.17}, "minus_measured": {"Sommerfeld coefficient": -40.83}, "volume_above_measured_percent": 2.3, "magnetic_order": "ferromagnetic", "vCPU_hours": 0.26, "longest_run": "Our DFT code, revPBE relaxation (12 atoms, 196 k-points, spin-polarised, 4 steps): 17 s on 16 vCPUs (Intel Xeon)"}, {"method": "RPBE's bands alone, averaged over about 0.1 eV", "program": "our DFT code", "qualified_as": {"Sommerfeld coefficient": "in its own ferromagnetic order"}, "values": {"Sommerfeld coefficient": 4.1}, "minus_measured": {"Sommerfeld coefficient": -40.9}, "volume_above_measured_percent": 3.2, "magnetic_order": "ferromagnetic", "vCPU_hours": 0.23, "longest_run": "Our DFT code, RPBE single point (12 atoms, 500 k-points, spin-polarised): 16 s on 16 vCPUs (Intel Xeon)"}], "GGAs with dispersion forces": [{"method": "BEEF-vdW's bands alone, averaged over about 0.1 eV", "program": "VASP 6.6.1", "qualified_as": {"Sommerfeld coefficient": "in its own ferromagnetic order"}, "values": {"Sommerfeld coefficient": 4.33}, "minus_measured": {"Sommerfeld coefficient": -40.67}, "volume_above_measured_percent": 1.4, "magnetic_order": "ferromagnetic"}, {"method": "optB86b-vdW's bands alone, averaged over about 0.1 eV", "program": "VASP 6.6.1", "qualified_as": {"Sommerfeld coefficient": "in its own ferromagnetic order"}, "values": {"Sommerfeld coefficient": 4.79}, "minus_measured": {"Sommerfeld coefficient": -40.21}, "volume_above_measured_percent": -2.5, "magnetic_order": "ferromagnetic"}, {"method": "optB88-vdW's bands alone, averaged over about 0.1 eV", "program": "VASP 6.6.1", "qualified_as": {"Sommerfeld coefficient": "in its own ferromagnetic order"}, "values": {"Sommerfeld coefficient": 4.66}, "minus_measured": {"Sommerfeld coefficient": -40.34}, "volume_above_measured_percent": -0.8, "magnetic_order": "ferromagnetic"}, {"method": "PBE+D3's bands alone, averaged over about 0.1 eV", "program": "our DFT code", "qualified_as": {"Sommerfeld coefficient": "in its own ferromagnetic order"}, "values": {"Sommerfeld coefficient": 4.22}, "minus_measured": {"Sommerfeld coefficient": -40.78}, "volume_above_measured_percent": -4.2, "magnetic_order": "ferromagnetic", "vCPU_hours": 0.26, "longest_run": "Our DFT code, PBE+D3 relaxation (12 atoms, 196 k-points, spin-polarised, 4 steps): 18 s on 16 vCPUs (Intel Xeon)"}, {"method": "rev-vdW-DF2's bands alone, averaged over about 0.1 eV", "program": "VASP 6.6.1", "qualified_as": {"Sommerfeld coefficient": "in its own ferromagnetic order"}, "values": {"Sommerfeld coefficient": 4.9}, "minus_measured": {"Sommerfeld coefficient": -40.1}, "volume_above_measured_percent": -2.1, "magnetic_order": "ferromagnetic"}, {"method": "revPBE+D3's bands alone, averaged over about 0.1 eV", "program": "our DFT code", "qualified_as": {"Sommerfeld coefficient": "in its own ferromagnetic order"}, "values": {"Sommerfeld coefficient": 3.91}, "minus_measured": {"Sommerfeld coefficient": -41.09}, "volume_above_measured_percent": -6.0, "magnetic_order": "ferromagnetic", "vCPU_hours": 0.2, "longest_run": "Our DFT code, revPBE+D3 single point (12 atoms, 500 k-points, spin-polarised): 15 s on 4 vCPUs (AMD EPYC)"}, {"method": "rVV10's bands alone, averaged over about 0.1 eV", "program": "VASP 6.6.1", "qualified_as": {"Sommerfeld coefficient": "in its own ferromagnetic order"}, "values": {"Sommerfeld coefficient": 4.78}, "minus_measured": {"Sommerfeld coefficient": -40.22}, "volume_above_measured_percent": 1.3, "magnetic_order": "ferromagnetic"}, {"method": "vdW-DF-cx's bands alone, averaged over about 0.1 eV", "program": "VASP 6.6.1", "qualified_as": {"Sommerfeld coefficient": "in its own ferromagnetic order"}, "values": {"Sommerfeld coefficient": 4.83}, "minus_measured": {"Sommerfeld coefficient": -40.17}, "volume_above_measured_percent": -3.8, "magnetic_order": "ferromagnetic"}, {"method": "vdW-DF2's bands alone, averaged over about 0.1 eV", "program": "VASP 6.6.1", "qualified_as": {"Sommerfeld coefficient": "in its own ferromagnetic order"}, "values": {"Sommerfeld coefficient": 5.25}, "minus_measured": {"Sommerfeld coefficient": -39.75}, "volume_above_measured_percent": 7.6, "magnetic_order": "ferromagnetic"}, {"method": "vdW-DF3-opt2's bands alone, averaged over about 0.1 eV", "program": "VASP 6.6.1", "qualified_as": {"Sommerfeld coefficient": "in its own ferromagnetic order"}, "values": {"Sommerfeld coefficient": 4.95}, "minus_measured": {"Sommerfeld coefficient": -40.05}, "volume_above_measured_percent": -2.5, "magnetic_order": "ferromagnetic"}], "meta-GGAs": [{"method": "LAK's bands alone, averaged over about 0.1 eV", "program": "VASP 6.6.1", "qualified_as": {"Sommerfeld coefficient": "in its own ferromagnetic order"}, "values": {"Sommerfeld coefficient": 2.74}, "minus_measured": {"Sommerfeld coefficient": -42.26}, "volume_above_measured_percent": 3.3, "magnetic_order": "ferromagnetic"}, {"method": "MS2's bands alone, averaged over about 0.1 eV", "program": "VASP 6.6.1", "qualified_as": {"Sommerfeld coefficient": "in its own ferromagnetic order"}, "values": {"Sommerfeld coefficient": 3.53}, "minus_measured": {"Sommerfeld coefficient": -41.47}, "volume_above_measured_percent": -4.1, "magnetic_order": "ferromagnetic"}, {"method": "revTPSS's bands alone, averaged over about 0.1 eV", "program": "VASP 6.6.1", "qualified_as": {"Sommerfeld coefficient": "in its own ferromagnetic order"}, "values": {"Sommerfeld coefficient": 4.84}, "minus_measured": {"Sommerfeld coefficient": -40.16}, "volume_above_measured_percent": -4.3, "magnetic_order": "ferromagnetic"}, {"method": "r²SCAN's bands alone, averaged over about 0.1 eV", "program": "our DFT code", "qualified_as": {"Sommerfeld coefficient": "in its own ferromagnetic order"}, "values": {"Sommerfeld coefficient": 3.1}, "minus_measured": {"Sommerfeld coefficient": -41.9}, "volume_above_measured_percent": -1.8, "magnetic_order": "ferromagnetic", "vCPU_hours": 0.27, "longest_run": "Our DFT code, r²SCAN single point (24 atoms, 108 k-points, spin-polarised, light settings): 14 s on 16 vCPUs (Intel Xeon)"}, {"method": "r²SCAN's bands alone, averaged over about 0.1 eV", "program": "VASP 6.6.1", "qualified_as": {"Sommerfeld coefficient": "in its own ferromagnetic order"}, "values": {"Sommerfeld coefficient": 3.08}, "minus_measured": {"Sommerfeld coefficient": -41.92}, "volume_above_measured_percent": -1.6, "magnetic_order": "ferromagnetic"}, {"method": "r²SCAN+D3's bands alone, averaged over about 0.1 eV", "program": "our DFT code", "qualified_as": {"Sommerfeld coefficient": "in its own ferromagnetic order"}, "values": {"Sommerfeld coefficient": 3.08}, "minus_measured": {"Sommerfeld coefficient": -41.92}, "volume_above_measured_percent": -3.7, "magnetic_order": "ferromagnetic", "vCPU_hours": 0.26, "longest_run": "Our DFT code, r²SCAN+D3 single point (24 atoms, 108 k-points, spin-polarised, light settings): 14 s on 16 vCPUs (Intel Xeon)"}, {"method": "r²SCAN+D4's bands alone, averaged over about 0.1 eV", "program": "our DFT code", "qualified_as": {"Sommerfeld coefficient": "in its own ferromagnetic order"}, "values": {"Sommerfeld coefficient": 3.09}, "minus_measured": {"Sommerfeld coefficient": -41.91}, "volume_above_measured_percent": -2.5, "magnetic_order": "ferromagnetic", "vCPU_hours": 0.32, "longest_run": "Our DFT code, r²SCAN+D4 single point (12 atoms, 500 k-points, spin-polarised): 17 s on 16 vCPUs (Intel Xeon)"}, {"method": "r²SCAN+rVV10's bands alone, averaged over about 0.1 eV", "program": "our DFT code", "qualified_as": {"Sommerfeld coefficient": "in its own ferromagnetic order"}, "values": {"Sommerfeld coefficient": 3.09}, "minus_measured": {"Sommerfeld coefficient": -41.91}, "volume_above_measured_percent": -2.9, "magnetic_order": "ferromagnetic", "vCPU_hours": 0.43, "longest_run": "Our DFT code, r²SCAN+rVV10 relaxation (12 atoms, 196 k-points, spin-polarised, 5 steps): 20 s on 16 vCPUs (Intel Xeon)"}, {"method": "SCAN's bands alone, averaged over about 0.1 eV", "program": "VASP 6.6.1", "qualified_as": {"Sommerfeld coefficient": "in its own ferromagnetic order"}, "values": {"Sommerfeld coefficient": 2.95}, "minus_measured": {"Sommerfeld coefficient": -42.05}, "volume_above_measured_percent": -3.5, "magnetic_order": "ferromagnetic"}]}, "without_a_value": [{"methods": ["AM05 in VASP", "OFR2 in VASP"], "why": "It gave no result. The electrons did not reach self-consistency."}]}